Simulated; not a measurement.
{"formula": "SnO2", "space_group": "P4_2/mnm", "property": "formation and cohesive energy", "units": {"formation energy": "eV per atom", "cohesive energy": "eV per atom"}, "notes": ["A measured enthalpy of formation is usually for about 298 K, and from the elements in their standard states. It includes zero-point motion and the heat that the compound and its elements take up from 0 K, which a calculated formation energy leaves out.", "The measured volume is a single paper's, mostly at room temperature, and other papers' can differ from it by 1 or 2%.", "The starting structure is a measured one from the Crystallography Open Database, with 6 atoms in the primitive cell.", "A method without structure_from relaxed the crystal itself. Its time sums all of its runs on this crystal, with any search of magnetic orders. A method with structure_from starts from that ground state, whose runs its time leaves out, and so does one with relaxed_again_from, which then relaxes the crystal by its own method. Runs on elements and free atoms, which many crystals share, are mostly left out too. Machines differ, so like runs' times can differ severalfold. K-points are counted before symmetry."], "measured": [{"quantity": "enthalpy of formation", "value": -2.007, "conditions": "at room temperature, taken here to be of the form with space group P4_2/mnm", "source": "quoted by Friedrich et al., arXiv:1811.08952, 2018"}, {"quantity": "cohesive energy", "value": 4.77, "conditions": "as an enthalpy, which we made from the first enthalpy of formation above and the elements' measured enthalpies of atomisation at 298 K", "source": "for the elements, Cox et al., CODATA Key Values for Thermodynamics, 1989", "remark": "Vibrations, and the free atoms' spin–orbit coupling, usually put such a value below the cohesive energy that is calculated without them, most of all with light or with heavy elements."}], "calculated": {"learned potentials": [{"method": "MACE-MPA-0 (a learned potential that was trained on PBE), at its own relaxed structure and not DFT's", "program": "UPET 0.3.1; MACE 0.3.16; ASE 3.30", "values": {"formation energy": -1.588}, "minus_measured": {"formation energy": 0.419}, "vCPU_hours": 0.29, "longest_run": "The learned potentials MACE-MPA-0, PET-MAD, PET-OMat and PET-OMATPES, relaxation in each (8 atoms): 48 s on 4 vCPUs (AMD EPYC)", "time_is_shared_with": ["PET-MAD", "PET-OMATPES", "PET-OMat"]}, {"method": "PET-MAD (a learned potential that was trained on r²SCAN), at its own relaxed structure and not DFT's", "program": "UPET 0.3.1; MACE 0.3.16; ASE 3.30", "values": {"formation energy": -1.86}, "minus_measured": {"formation energy": 0.147}, "vCPU_hours": 0.29, "longest_run": "The learned potentials MACE-MPA-0, PET-MAD, PET-OMat and PET-OMATPES, relaxation in each (8 atoms): 48 s on 4 vCPUs (AMD EPYC)", "time_is_shared_with": ["PET-OMATPES", "PET-OMat", "MACE-MPA-0"]}, {"method": "PET-OMat (a learned potential that was trained on PBE), at its own relaxed structure and not DFT's", "program": "UPET 0.3.1; MACE 0.3.16; ASE 3.30", "values": {"formation energy": -1.636}, "minus_measured": {"formation energy": 0.371}, "vCPU_hours": 0.29, "longest_run": "The learned potentials MACE-MPA-0, PET-MAD, PET-OMat and PET-OMATPES, relaxation in each (8 atoms): 48 s on 4 vCPUs (AMD EPYC)", "time_is_shared_with": ["PET-MAD", "PET-OMATPES", "MACE-MPA-0"]}, {"method": "PET-OMATPES (a learned potential that was trained on r²SCAN), at its own relaxed structure and not DFT's", "program": "UPET 0.3.1; MACE 0.3.16; ASE 3.30", "values": {"formation energy": -1.847}, "minus_measured": {"formation energy": 0.16}, "vCPU_hours": 0.29, "longest_run": "The learned potentials MACE-MPA-0, PET-MAD, PET-OMat and PET-OMATPES, relaxation in each (8 atoms): 48 s on 4 vCPUs (AMD EPYC)", "time_is_shared_with": ["PET-MAD", "PET-OMat", "MACE-MPA-0"]}], "the local density approximation": [{"method": "LDA", "program": "our DFT code", "notes": ["Its PAW files were made for PBE, and in tests two programs' LDA formation energies typically differed by 0.01 eV per atom, and by 0.02 in oxides."], "values": {"formation energy": -1.982}, "minus_measured": {"formation energy": 0.025}, "volume_above_measured_percent": -0.5, "vCPU_hours": 0.02, "longest_run": "Our DFT code, LDA relaxation (6 atoms, 175 k-points, 7 steps): 9 s on 4 vCPUs (Intel Xeon)"}], "GGAs": [{"method": "BLYP", "program": "our DFT code", "values": {"formation energy": -1.544}, "minus_measured": {"formation energy": 0.463}, "volume_above_measured_percent": 8.7, "vCPU_hours": 0.024, "longest_run": "Our DFT code, BLYP relaxation (6 atoms, 175 k-points, 8 steps): 7 s on 4 vCPUs (Intel Xeon)"}, {"method": "PBE", "program": "VASP 6.6.1", "values": {"formation energy": -1.615}, "minus_measured": {"formation energy": 0.392}, "volume_above_measured_percent": 5.6}, {"method": "PBE", "program": "our DFT code", "values": {"formation energy": -1.612}, "minus_measured": {"formation energy": 0.395}, "volume_above_measured_percent": 5.5, "vCPU_hours": 0.047, "longest_run": "Our DFT code, PBE relaxation (6 atoms, 175 k-points, 6 steps): 13 s on 4 vCPUs (Intel Xeon)"}, {"method": "PBEsol", "program": "our DFT code", "values": {"formation energy": -1.73}, "minus_measured": {"formation energy": 0.277}, "volume_above_measured_percent": 2.2, "vCPU_hours": 0.022, "longest_run": "Our DFT code, PBEsol relaxation (6 atoms, 175 k-points, 6 steps): 5 s on 4 vCPUs (Intel Xeon)"}, {"method": "PBEsol", "program": "VASP 6.6.1", "values": {"formation energy": -1.737}, "minus_measured": {"formation energy": 0.27}, "volume_above_measured_percent": 2.2}, {"method": "revPBE", "program": "our DFT code", "values": {"formation energy": -1.447}, "minus_measured": {"formation energy": 0.56}, "volume_above_measured_percent": 7.4, "vCPU_hours": 0.022, "longest_run": "Our DFT code, revPBE relaxation (6 atoms, 175 k-points, 6 steps): 6 s on 4 vCPUs (Intel Xeon)"}, {"method": "RPBE", "program": "our DFT code", "values": {"formation energy": -1.433}, "minus_measured": {"formation energy": 0.574}, "volume_above_measured_percent": 8.1, "vCPU_hours": 0.026, "longest_run": "Our DFT code, RPBE relaxation (6 atoms, 175 k-points, 6 steps): 8 s on 4 vCPUs (Intel Xeon)"}], "GGAs with dispersion forces": [{"method": "BEEF-vdW", "program": "VASP 6.6.1", "values": {"formation energy": -1.631}, "minus_measured": {"formation energy": 0.376}, "volume_above_measured_percent": 6.3}, {"method": "optB86b-vdW", "program": "VASP 6.6.1", "values": {"formation energy": -1.806}, "minus_measured": {"formation energy": 0.201}, "volume_above_measured_percent": 3.5}, {"method": "optB88-vdW", "program": "VASP 6.6.1", "values": {"formation energy": -1.836}, "minus_measured": {"formation energy": 0.171}, "volume_above_measured_percent": 4.4}, {"method": "PBE+D3", "program": "our DFT code", "values": {"formation energy": -1.71}, "minus_measured": {"formation energy": 0.297}, "volume_above_measured_percent": 3.8, "vCPU_hours": 0.038, "longest_run": "Our DFT code, PBE+D3 relaxation (6 atoms, 216 k-points, 3 steps): 9 s on 4 vCPUs (Intel Xeon)"}, {"method": "rev-vdW-DF2", "program": "VASP 6.6.1", "values": {"formation energy": -1.785}, "minus_measured": {"formation energy": 0.222}, "volume_above_measured_percent": 3.7}, {"method": "revPBE+D3", "program": "our DFT code", "values": {"formation energy": -1.638}, "minus_measured": {"formation energy": 0.369}, "volume_above_measured_percent": 3.9, "vCPU_hours": 0.023, "longest_run": "Our DFT code, revPBE+D3 relaxation (6 atoms, 175 k-points, 5 steps): 5 s on 4 vCPUs (Intel Xeon)"}, {"method": "rVV10", "program": "VASP 6.6.1", "values": {"formation energy": -1.785}, "minus_measured": {"formation energy": 0.222}, "volume_above_measured_percent": 6.8}, {"method": "vdW-DF-cx", "program": "VASP 6.6.1", "values": {"formation energy": -1.763}, "minus_measured": {"formation energy": 0.244}, "volume_above_measured_percent": 2.6}, {"method": "vdW-DF2", "program": "VASP 6.6.1", "values": {"formation energy": -1.729}, "minus_measured": {"formation energy": 0.278}, "volume_above_measured_percent": 10.6}, {"method": "vdW-DF3-opt2", "program": "VASP 6.6.1", "values": {"formation energy": -1.819}, "minus_measured": {"formation energy": 0.188}, "volume_above_measured_percent": 3.3}, {"method": "BEEF-vdW, with its ensemble's spread", "program": "VASP 6.6.1", "relaxed_again_from": "r²SCAN", "uncertainty_of_the_calculation": {"formation energy": 0.18}, "values": {"formation energy": -1.631}, "minus_measured": {"formation energy": 0.376}}], "meta-GGAs": [{"method": "LAK", "program": "VASP 6.6.1", "values": {"formation energy": -1.925}, "minus_measured": {"formation energy": 0.082}, "volume_above_measured_percent": 3.7}, {"method": "MS2", "program": "VASP 6.6.1", "values": {"formation energy": -1.766}, "minus_measured": {"formation energy": 0.241}, "volume_above_measured_percent": 2.0}, {"method": "r²SCAN", "program": "our DFT code", "values": {"formation energy": -1.869, "cohesive energy": 4.85}, "minus_measured": {"formation energy": 0.138, "cohesive energy": 0.08}, "volume_above_measured_percent": 1.4, "vCPU_hours": 0.029, "longest_run": "Our DFT code, r²SCAN single point (6 atoms, 175 k-points, spin-polarised): 7 s on 4 vCPUs (Intel Xeon)"}, {"method": "r²SCAN", "program": "VASP 6.6.1", "values": {"formation energy": -1.865, "cohesive energy": 4.81}, "minus_measured": {"formation energy": 0.142, "cohesive energy": 0.04}, "volume_above_measured_percent": 1.6}, {"method": "r²SCAN", "program": "ABINIT 10.8.3", "notes": ["With this program's PAW files, the formation energies of some oxides, nitrides and fluorides lay 0.04 to 0.07 eV per atom from another program's in tests."], "values": {"formation energy": -1.871}, "minus_measured": {"formation energy": 0.136}, "volume_above_measured_percent": 1.3}, {"method": "r²SCAN+D3", "program": "our DFT code", "values": {"formation energy": -1.925}, "minus_measured": {"formation energy": 0.082}, "volume_above_measured_percent": 0.8, "vCPU_hours": 0.028, "longest_run": "Our DFT code, r²SCAN+D3 relaxation (6 atoms, 175 k-points, 6 steps): 7 s on 4 vCPUs (Intel Xeon)"}, {"method": "r²SCAN+D4", "program": "our DFT code", "values": {"formation energy": -1.932}, "minus_measured": {"formation energy": 0.075}, "volume_above_measured_percent": 0.8, "vCPU_hours": 0.028, "longest_run": "Our DFT code, r²SCAN+D4 relaxation (6 atoms, 175 k-points, 7 steps): 8 s on 4 vCPUs (Intel Xeon)"}, {"method": "r²SCAN+rVV10", "program": "our DFT code", "values": {"formation energy": -1.953, "cohesive energy": 5.01}, "minus_measured": {"formation energy": 0.054, "cohesive energy": 0.24}, "volume_above_measured_percent": 0.7, "vCPU_hours": 0.041, "longest_run": "Our DFT code, r²SCAN+rVV10 relaxation (6 atoms, 175 k-points, 6 steps): 13 s on 4 vCPUs (Intel Xeon)"}, {"method": "SCAN", "program": "VASP 6.6.1", "values": {"formation energy": -1.825}, "minus_measured": {"formation energy": 0.182}, "volume_above_measured_percent": 1.2}, {"method": "r²SCAN+rVV10, corrected for spin–orbit coupling", "program": "our DFT code", "structure_from": "r²SCAN+rVV10", "spin_orbit_shift_from": {"formation energy": "r²SCAN+rVV10+SOC in our DFT code", "cohesive energy": "r²SCAN+rVV10+SOC in our DFT code"}, "values": {"formation energy": -1.945}, "minus_measured": {"formation energy": 0.062}, "vCPU_hours": 0.014, "longest_run": "Our DFT code, r²SCAN+rVV10+SOC single point with band energies (6 atoms, 72 k-points, bands at 9 k-points): 13 s on 4 vCPUs (Intel Xeon)"}, {"method": "r²SCAN, corrected for spin–orbit coupling", "program": "our DFT code", "structure_from": "r²SCAN", "spin_orbit_shift_from": {"formation energy": "r²SCAN+SOC in our DFT code", "cohesive energy": "r²SCAN+SOC in our DFT code"}, "values": {"formation energy": -1.861}, "minus_measured": {"formation energy": 0.146}, "vCPU_hours": 0.011, "longest_run": "Our DFT code, r²SCAN+SOC single point with band energies (6 atoms, 72 k-points, bands at 9 k-points): 10 s on 4 vCPUs (Intel Xeon)"}], "hybrid functionals": [{"method": "B3LYP", "program": "our DFT code", "values": {"formation energy": -1.659}, "minus_measured": {"formation energy": 0.348}, "volume_above_measured_percent": 3.7, "vCPU_hours": 0.27, "longest_run": "Our DFT code, B3LYP relaxation (6 atoms, 64 k-points, 6 steps): 29 s on 16 vCPUs (Intel Xeon)"}, {"method": "HSE06", "program": "our DFT code", "values": {"formation energy": -1.685}, "minus_measured": {"formation energy": 0.322}, "volume_above_measured_percent": 0.8, "vCPU_hours": 0.21, "longest_run": "Our DFT code, HSE06 relaxation (6 atoms, 64 k-points, 5 steps): 22 s on 16 vCPUs (Intel Xeon)"}, {"method": "HSE06", "program": "VASP 6.6.1", "values": {"formation energy": -1.69}, "minus_measured": {"formation energy": 0.317}, "volume_above_measured_percent": 0.6}, {"method": "HSE06+D3", "program": "our DFT code", "values": {"formation energy": -1.803}, "minus_measured": {"formation energy": 0.204}, "volume_above_measured_percent": -0.9, "vCPU_hours": 0.24, "longest_run": "Our DFT code, HSE06+D3 relaxation (6 atoms, 64 k-points, 4 steps): 23 s on 16 vCPUs (Intel Xeon)"}, {"method": "HSEsol", "program": "our DFT code", "values": {"formation energy": -1.785}, "minus_measured": {"formation energy": 0.222}, "volume_above_measured_percent": -1.2, "vCPU_hours": 0.15, "longest_run": "Our DFT code, HSEsol relaxation (6 atoms, 64 k-points, 4 steps): 17 s on 16 vCPUs (Intel Xeon)"}, {"method": "PBE0", "program": "our DFT code", "values": {"formation energy": -1.696}, "minus_measured": {"formation energy": 0.311}, "volume_above_measured_percent": 0.8, "vCPU_hours": 0.36, "longest_run": "Our DFT code, PBE0 relaxation (6 atoms, 64 k-points, 5 steps): 53 s on 16 vCPUs (Intel Xeon)"}, {"method": "r²SCAN0", "program": "our DFT code", "values": {"formation energy": -1.859}, "minus_measured": {"formation energy": 0.148}, "volume_above_measured_percent": -1.2, "vCPU_hours": 0.16, "longest_run": "Our DFT code, r²SCAN0 relaxation (6 atoms, 64 k-points, 4 steps): 19 s on 16 vCPUs (Intel Xeon)"}, {"method": "r²SCANh", "program": "our DFT code", "values": {"formation energy": -1.865}, "minus_measured": {"formation energy": 0.142}, "volume_above_measured_percent": 0.3, "vCPU_hours": 0.16, "longest_run": "Our DFT code, r²SCANh relaxation (6 atoms, 64 k-points, 4 steps): 16 s on 16 vCPUs (Intel Xeon)"}, {"method": "HSE06, corrected for spin–orbit coupling", "program": "our DFT code", "structure_from": "HSE06", "spin_orbit_shift_from": {"formation energy": "r²SCAN+SOC in our DFT code"}, "values": {"formation energy": -1.677}, "minus_measured": {"formation energy": 0.33}, "vCPU_hours": 0.27, "longest_run": "Our DFT code, HSE06+SOC single point (6 atoms, 54 k-points): 58 s on 16 vCPUs (Intel Xeon)"}], "the RPA": [{"method": "RPA", "program": "VASP 6.6.1", "structure_from": "r²SCAN", "qualified_as": {"formation energy": "from white Sn"}, "uncertainty_of_the_calculation": {"formation energy": 0.03, "cohesive energy": 0.05}, "notes": ["The RPA's orbitals, r²SCAN's and not PBEsol's, were chosen here partly because they matched measured energies and volumes slightly better, in tests that may have included this crystal."], "values": {"formation energy": -1.95, "cohesive energy": 4.68}, "minus_measured": {"formation energy": 0.06, "cohesive energy": -0.09}}], "quantum Monte Carlo and coupled clusters": [{"method": "AFQMC", "program": "Our DFT code; VASP 6.6.1", "structure_from": "r²SCAN", "uncertainty_of_the_calculation": {"cohesive energy": 0.11}, "notes": ["Our DFT code calculated the energy by auxiliary-field quantum Monte Carlo (AFQMC) for the structure that r²SCAN relaxed, in a supercell of 12 atoms at one k-point, with a basis made from PBEsol's orbitals. VASP carried it to the infinite crystal by the random-phase approximation (RPA) on Hartree–Fock orbitals."], "values": {"cohesive energy": 4.89}, "minus_measured": {"cohesive energy": 0.12}}, {"method": "diffusion Monte Carlo", "program": "QMCPACK 4.4.0; Quantum ESPRESSO 7.5", "structure_from": "r²SCAN", "uncertainty_of_the_calculation": {"cohesive energy": 0.07}, "notes": ["In our tests, compounds of Ga, Ge, In, Sn, Pb and Bi, whose pseudopotentials have the outer d shell in the core, were bound from 0.5 eV too strongly to 1.2 too weakly for each such atom, so the cohesive energy of SnO₂ may be off by up to 0.40 eV per atom, beyond its error.", "Spin–orbit coupling, which is left out, lowers the free atoms by about 0.10 eV per atom, by measured or calculated levels, so the cohesive energy of SnO₂ is too high by up to about that much, here and in a functional alike."], "values": {"cohesive energy": 5.01}, "minus_measured": {"cohesive energy": 0.24}}]}, "without_a_value": [{"methods": ["AM05 in VASP"], "why": "It ran, and gave no value of this that we count. Its report says: Elemental O couldn't be calculated in AM05, so there is no formation energy."}, {"methods": ["revTPSS in VASP"], "why": "Our set-up doesn't run it."}, {"methods": ["r²SCAN-L in VASP"], "why": "Our set-up doesn't run it."}, {"methods": ["OFR2 in VASP"], "why": "Our set-up doesn't run it."}]}